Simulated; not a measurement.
{"formula": "K2AgVS4", "space_group": "Fddd", "property": "cell", "units": {"volume": "Å³ per atom", "a": "Å", "b": "Å", "c": "Å"}, "notes": ["The measured volume is a single paper's, mostly at room temperature, and other papers' can differ from it by 1 or 2%.", "A calculated cell leaves out zero-point and thermal expansion, unless its method names them.", "The starting structure is a measured one from the Crystallography Open Database, with 16 atoms in the primitive cell.", "The ground states with a U are in PBE+U (U = 2.4 eV on V).", "A method without structure_from relaxed the crystal itself. Its time sums all of its runs on this crystal, with any search of magnetic orders. A method with structure_from starts from that ground state, whose runs its time leaves out, and so does one with relaxed_again_from, which then relaxes the crystal by its own method. Runs on elements and free atoms, which many crystals share, are mostly left out too. Machines differ, so like runs' times can differ severalfold. K-points are counted before symmetry."], "measured": [{"quantity": "volume", "value": 26.18, "conditions": "at an unlisted temperature", "source": "Bensch and Dürichen, Chemische Berichte, 1996; COD 1509426"}, {"quantity": "a", "value": 5.807, "conditions": "at an unlisted temperature", "source": "Bensch and Dürichen, Chemische Berichte, 1996; COD 1509426"}, {"quantity": "b", "value": 12.939, "conditions": "at an unlisted temperature", "source": "Bensch and Dürichen, Chemische Berichte, 1996; COD 1509426"}, {"quantity": "c", "value": 22.296, "conditions": "at an unlisted temperature", "source": "Bensch and Dürichen, Chemische Berichte, 1996; COD 1509426"}], "calculated": {"the local density approximation": [{"method": "LDA", "program": "our DFT code", "values": {"volume": 23.37, "a": 5.603, "b": 12.464, "c": 21.412}, "minus_measured": {"volume": -2.81, "a": -0.204, "b": -0.475, "c": -0.884}, "volume_above_measured_percent": -10.7, "vCPU_hours": 0.073, "longest_run": "Our DFT code, LDA single point (16 atoms, 160 k-points): 13 s on 4 vCPUs (AMD EPYC)"}], "GGAs": [{"method": "AM05", "program": "VASP 6.6.1", "values": {"volume": 26.44, "a": 5.705, "b": 13.131, "c": 22.586}, "minus_measured": {"volume": 0.26, "a": -0.102, "b": 0.192, "c": 0.29}, "volume_above_measured_percent": 1.0}, {"method": "BLYP", "program": "our DFT code", "values": {"volume": 29.57, "a": 5.979, "b": 13.627, "c": 23.225}, "minus_measured": {"volume": 3.39, "a": 0.172, "b": 0.688, "c": 0.929}, "volume_above_measured_percent": 13.0, "vCPU_hours": 0.086, "longest_run": "Our DFT code, BLYP single point (16 atoms, 120 k-points): 14 s on 4 vCPUs (AMD EPYC)"}, {"method": "PBE", "program": "VASP 6.6.1", "values": {"volume": 27.35, "a": 5.815, "b": 13.242, "c": 22.729}, "minus_measured": {"volume": 1.17, "a": 0.008, "b": 0.303, "c": 0.433}, "volume_above_measured_percent": 4.5}, {"method": "PBE", "program": "our DFT code", "values": {"volume": 27.38, "a": 5.815, "b": 13.25, "c": 22.741}, "minus_measured": {"volume": 1.2, "a": 0.008, "b": 0.311, "c": 0.445}, "volume_above_measured_percent": 4.6, "vCPU_hours": 0.08, "longest_run": "Our DFT code, PBE single point (16 atoms, 120 k-points): 14 s on 4 vCPUs (AMD EPYC)"}, {"method": "PBEsol", "program": "our DFT code", "values": {"volume": 25.17, "a": 5.686, "b": 12.841, "c": 22.064}, "minus_measured": {"volume": -1.01, "a": -0.121, "b": -0.098, "c": -0.232}, "volume_above_measured_percent": -3.8, "vCPU_hours": 0.076, "longest_run": "Our DFT code, PBEsol single point (16 atoms, 160 k-points): 14 s on 4 vCPUs (AMD EPYC)"}, {"method": "PBEsol", "program": "VASP 6.6.1", "values": {"volume": 25.16, "a": 5.687, "b": 12.838, "c": 22.057}, "minus_measured": {"volume": -1.02, "a": -0.12, "b": -0.101, "c": -0.239}, "volume_above_measured_percent": -3.9}, {"method": "revPBE", "program": "our DFT code", "values": {"volume": 29.68, "a": 5.896, "b": 13.674, "c": 23.559}, "minus_measured": {"volume": 3.5, "a": 0.089, "b": 0.735, "c": 1.263}, "volume_above_measured_percent": 13.4, "vCPU_hours": 0.086, "longest_run": "Our DFT code, revPBE single point with band energies (16 atoms, 20 k-points, bands at 45 k-points): 15 s on 4 vCPUs (AMD EPYC)"}, {"method": "RPBE", "program": "our DFT code", "values": {"volume": 30.14, "a": 5.923, "b": 13.749, "c": 23.688}, "minus_measured": {"volume": 3.96, "a": 0.116, "b": 0.81, "c": 1.392}, "volume_above_measured_percent": 15.1, "vCPU_hours": 0.088, "longest_run": "Our DFT code, RPBE relaxation (16 atoms, 20 k-points, 7 steps): 14 s on 4 vCPUs (AMD EPYC)"}], "GGAs with dispersion forces": [{"method": "BEEF-vdW", "program": "VASP 6.6.1", "values": {"volume": 27.86, "a": 5.897, "b": 13.27, "c": 22.79}, "minus_measured": {"volume": 1.68, "a": 0.09, "b": 0.331, "c": 0.494}, "volume_above_measured_percent": 6.5}, {"method": "optB86b-vdW", "program": "VASP 6.6.1", "values": {"volume": 25.22, "a": 5.751, "b": 12.776, "c": 21.965}, "minus_measured": {"volume": -0.96, "a": -0.056, "b": -0.163, "c": -0.331}, "volume_above_measured_percent": -3.7}, {"method": "optB88-vdW", "program": "VASP 6.6.1", "values": {"volume": 25.54, "a": 5.8, "b": 12.823, "c": 21.977}, "minus_measured": {"volume": -0.64, "a": -0.007, "b": -0.116, "c": -0.319}, "volume_above_measured_percent": -2.4}, {"method": "PBE+D3", "program": "our DFT code", "values": {"volume": 24.92, "a": 5.735, "b": 12.731, "c": 21.846}, "minus_measured": {"volume": -1.26, "a": -0.072, "b": -0.208, "c": -0.45}, "volume_above_measured_percent": -4.8, "vCPU_hours": 0.074, "longest_run": "Our DFT code, PBE+D3 single point (16 atoms, 120 k-points): 12 s on 4 vCPUs (AMD EPYC)"}, {"method": "rev-vdW-DF2", "program": "VASP 6.6.1", "values": {"volume": 25.38, "a": 5.761, "b": 12.819, "c": 21.997}, "minus_measured": {"volume": -0.8, "a": -0.046, "b": -0.12, "c": -0.299}, "volume_above_measured_percent": -3.0}, {"method": "revPBE+D3", "program": "our DFT code", "values": {"volume": 24.59, "a": 5.731, "b": 12.643, "c": 21.719}, "minus_measured": {"volume": -1.59, "a": -0.076, "b": -0.296, "c": -0.577}, "volume_above_measured_percent": -6.1, "vCPU_hours": 0.076, "longest_run": "Our DFT code, revPBE+D3 single point (16 atoms, 160 k-points): 13 s on 4 vCPUs (AMD EPYC)"}, {"method": "rVV10", "program": "VASP 6.6.1", "values": {"volume": 25.66, "a": 5.842, "b": 12.836, "c": 21.898}, "minus_measured": {"volume": -0.52, "a": 0.035, "b": -0.103, "c": -0.398}, "volume_above_measured_percent": -2.0}, {"method": "vdW-DF-cx", "program": "VASP 6.6.1", "values": {"volume": 25.26, "a": 5.722, "b": 12.808, "c": 22.06}, "minus_measured": {"volume": -0.92, "a": -0.085, "b": -0.131, "c": -0.236}, "volume_above_measured_percent": -3.5}, {"method": "vdW-DF2", "program": "VASP 6.6.1", "values": {"volume": 27.86, "a": 6.041, "b": 13.195, "c": 22.366}, "minus_measured": {"volume": 1.68, "a": 0.234, "b": 0.256, "c": 0.07}, "volume_above_measured_percent": 6.4}, {"method": "vdW-DF3-opt2", "program": "VASP 6.6.1", "values": {"volume": 25.02, "a": 5.745, "b": 12.746, "c": 21.871}, "minus_measured": {"volume": -1.16, "a": -0.062, "b": -0.193, "c": -0.425}, "volume_above_measured_percent": -4.4}], "meta-GGAs": [{"method": "LAK", "program": "VASP 6.6.1", "values": {"volume": 26.68, "a": 5.943, "b": 13.054, "c": 22.008}, "minus_measured": {"volume": 0.5, "a": 0.136, "b": 0.115, "c": -0.288}, "volume_above_measured_percent": 1.9}, {"method": "MS2", "program": "VASP 6.6.1", "values": {"volume": 26.28, "a": 5.754, "b": 13.059, "c": 22.383}, "minus_measured": {"volume": 0.1, "a": -0.053, "b": 0.12, "c": 0.087}, "volume_above_measured_percent": 0.4}, {"method": "revTPSS", "program": "VASP 6.6.1", "values": {"volume": 26.61, "a": 5.747, "b": 13.119, "c": 22.591}, "minus_measured": {"volume": 0.43, "a": -0.06, "b": 0.18, "c": 0.295}, "volume_above_measured_percent": 1.7}, {"method": "r²SCAN", "program": "our DFT code", "values": {"volume": 26.32, "a": 5.798, "b": 13.025, "c": 22.303}, "minus_measured": {"volume": 0.14, "a": -0.009, "b": 0.086, "c": 0.007}, "volume_above_measured_percent": 0.5, "vCPU_hours": 0.12, "longest_run": "Our DFT code, r²SCAN single point with band energies (16 atoms, 20 k-points, bands at 26 k-points): 19 s on 4 vCPUs (AMD EPYC)"}, {"method": "r²SCAN", "program": "VASP 6.6.1", "values": {"volume": 26.39, "a": 5.802, "b": 13.041, "c": 22.32}, "minus_measured": {"volume": 0.21, "a": -0.005, "b": 0.102, "c": 0.024}, "volume_above_measured_percent": 0.8}, {"method": "r²SCAN", "program": "ABINIT 10.8.3", "values": {"volume": 26.42, "a": 5.798, "b": 13.048, "c": 22.348}, "minus_measured": {"volume": 0.24, "a": -0.009, "b": 0.109, "c": 0.052}, "volume_above_measured_percent": 0.9}, {"method": "r²SCAN+D3", "program": "our DFT code", "values": {"volume": 25.21, "a": 5.764, "b": 12.79, "c": 21.884}, "minus_measured": {"volume": -0.97, "a": -0.043, "b": -0.149, "c": -0.412}, "volume_above_measured_percent": -3.7, "vCPU_hours": 0.12, "longest_run": "Our DFT code, r²SCAN+D3 single point with band energies (16 atoms, 32 k-points, bands at 26 k-points): 24 s on 4 vCPUs (Intel Xeon)"}, {"method": "r²SCAN+D4", "program": "our DFT code", "values": {"volume": 25.66, "a": 5.778, "b": 12.887, "c": 22.054}, "minus_measured": {"volume": -0.52, "a": -0.029, "b": -0.052, "c": -0.242}, "volume_above_measured_percent": -2.0, "vCPU_hours": 0.11, "longest_run": "Our DFT code, r²SCAN+D4 single point with band energies (16 atoms, 20 k-points, bands at 22 k-points): 21 s on 4 vCPUs (Intel Xeon)"}, {"method": "r²SCAN+rVV10", "program": "our DFT code", "values": {"volume": 25.32, "a": 5.765, "b": 12.811, "c": 21.943}, "minus_measured": {"volume": -0.86, "a": -0.042, "b": -0.128, "c": -0.353}, "volume_above_measured_percent": -3.3, "vCPU_hours": 0.33, "longest_run": "Our DFT code, r²SCAN+rVV10 single point (16 atoms, 120 k-points): 30 s on 16 vCPUs (Intel Xeon)"}, {"method": "r²SCAN-L", "program": "VASP 6.6.1", "values": {"volume": 26.0, "a": 5.823, "b": 12.946, "c": 22.077}, "minus_measured": {"volume": -0.18, "a": 0.016, "b": 0.007, "c": -0.219}, "volume_above_measured_percent": -0.7}, {"method": "SCAN", "program": "VASP 6.6.1", "values": {"volume": 25.84, "a": 5.759, "b": 12.947, "c": 22.181}, "minus_measured": {"volume": -0.34, "a": -0.048, "b": 0.008, "c": -0.115}, "volume_above_measured_percent": -1.3}], "functionals with a Hubbard U": [{"method": "PBE+U", "program": "our DFT code", "values": {"volume": 27.45, "a": 5.841, "b": 13.255, "c": 22.691}, "minus_measured": {"volume": 1.27, "a": 0.034, "b": 0.316, "c": 0.395}, "volume_above_measured_percent": 4.9, "vCPU_hours": 0.22, "longest_run": "Our DFT code, PBE+U single point with band energies (16 atoms, 120 k-points, bands at 23 k-points): 29 s on 4 vCPUs (AMD EPYC)"}], "hybrid functionals": [{"method": "B3LYP", "program": "our DFT code", "values": {"volume": 28.7, "a": 5.977, "b": 13.457, "c": 22.835}, "minus_measured": {"volume": 2.52, "a": 0.17, "b": 0.518, "c": 0.539}, "volume_above_measured_percent": 9.6, "vCPU_hours": 0.44, "longest_run": "Our DFT code, B3LYP relaxation (16 atoms, 15 k-points, 6 steps): 36 s on 16 vCPUs (AMD EPYC)"}, {"method": "HSE06", "program": "our DFT code", "values": {"volume": 27.1, "a": 5.841, "b": 13.173, "c": 22.537}, "minus_measured": {"volume": 0.92, "a": 0.034, "b": 0.234, "c": 0.241}, "volume_above_measured_percent": 3.5, "vCPU_hours": 0.39, "longest_run": "Our DFT code, HSE06 single point with band energies (16 atoms, 30 k-points, bands at 1 k-point): 24 s on 16 vCPUs (AMD EPYC)"}, {"method": "HSE06+D3", "program": "our DFT code", "values": {"volume": 24.11, "a": 5.735, "b": 12.566, "c": 21.41}, "minus_measured": {"volume": -2.07, "a": -0.072, "b": -0.373, "c": -0.886}, "volume_above_measured_percent": -7.9, "vCPU_hours": 0.6, "longest_run": "Our DFT code, r²SCAN+rVV10 single point (16 atoms, 120 k-points): 30 s on 16 vCPUs (Intel Xeon)"}, {"method": "HSEsol", "program": "our DFT code", "values": {"volume": 25.53, "a": 5.736, "b": 12.913, "c": 22.06}, "minus_measured": {"volume": -0.65, "a": -0.071, "b": -0.026, "c": -0.236}, "volume_above_measured_percent": -2.5, "vCPU_hours": 1.0, "longest_run": "Our DFT code, HSEsol relaxation (16 atoms, 15 k-points, 4 steps): 2.0 min on 16 vCPUs (AMD EPYC)"}, {"method": "PBE0", "program": "our DFT code", "values": {"volume": 27.03, "a": 5.838, "b": 13.162, "c": 22.513}, "minus_measured": {"volume": 0.85, "a": 0.031, "b": 0.223, "c": 0.217}, "volume_above_measured_percent": 3.3, "vCPU_hours": 0.56, "longest_run": "Our DFT code, PBE0 relaxation (16 atoms, 15 k-points, 5 steps): 60 s on 16 vCPUs (AMD EPYC)"}, {"method": "r²SCAN0", "program": "our DFT code", "values": {"volume": 26.35, "a": 5.838, "b": 13.016, "c": 22.19}, "minus_measured": {"volume": 0.17, "a": 0.031, "b": 0.077, "c": -0.106}, "volume_above_measured_percent": 0.6, "vCPU_hours": 0.39, "longest_run": "Our DFT code, r²SCAN0 single point with band energies (16 atoms, 30 k-points, bands at 1 k-point): 28 s on 16 vCPUs (AMD EPYC)"}, {"method": "r²SCANh", "program": "our DFT code", "values": {"volume": 26.33, "a": 5.813, "b": 13.023, "c": 22.255}, "minus_measured": {"volume": 0.15, "a": 0.006, "b": 0.084, "c": -0.041}, "volume_above_measured_percent": 0.6, "vCPU_hours": 0.37, "longest_run": "Our DFT code, r²SCANh single point with band energies (16 atoms, 30 k-points, bands at 1 k-point): 26 s on 16 vCPUs (AMD EPYC)"}]}, "without_a_value": [{"methods": ["OFR2 in VASP"], "why": "Our set-up doesn't run it."}]}